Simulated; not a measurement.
{"formula": "CsTmZnTe3", "space_group": "Cmcm", "property": "cell", "units": {"volume": "Å³ per atom", "a": "Å", "b": "Å", "c": "Å"}, "notes": ["The measured volume is a single paper's, mostly at room temperature, and other papers' can differ from it by 1 or 2%.", "A calculated cell leaves out zero-point and thermal expansion, unless its method names them.", "The starting structure is a measured one from the Crystallography Open Database, with 12 atoms in the primitive cell.", "Our PAW files hold the 4f electrons of Tm in the core, as those of a trivalent ion, so its 4f moments and levels are left out unless a method treats that shell by name.", "A method without structure_from relaxed the crystal itself. Its time sums all of its runs on this crystal, with any search of magnetic orders. A method with structure_from starts from that ground state, whose runs its time leaves out, and so does one with relaxed_again_from, which then relaxes the crystal by its own method. Runs on elements and free atoms, which many crystals share, are mostly left out too. Machines differ, so like runs' times can differ severalfold. K-points are counted before symmetry."], "measured": [{"quantity": "volume", "value": 34.86, "conditions": "at 153 K", "source": "Yao et al., Inorganic Chemistry, 2004; COD 4312037"}, {"quantity": "a", "value": 4.347, "conditions": "at 153 K", "source": "Yao et al., Inorganic Chemistry, 2004; COD 4312037"}, {"quantity": "b", "value": 16.712, "conditions": "at 153 K", "source": "Yao et al., Inorganic Chemistry, 2004; COD 4312037"}, {"quantity": "c", "value": 11.516, "conditions": "at 153 K", "source": "Yao et al., Inorganic Chemistry, 2004; COD 4312037"}], "calculated": {"the local density approximation": [{"method": "LDA", "program": "our DFT code", "values": {"volume": 32.65, "a": 4.257, "b": 16.357, "c": 11.253}, "minus_measured": {"volume": -2.21, "a": -0.09, "b": -0.355, "c": -0.263}, "volume_above_measured_percent": -6.3, "vCPU_hours": 0.16, "longest_run": "Our DFT code, LDA relaxation (12 atoms, 24 k-points, 9 steps): 67 s on 4 vCPUs (Intel Xeon)"}], "GGAs": [{"method": "AM05", "program": "VASP 6.6.1", "values": {"volume": 35.55, "a": 4.334, "b": 17.194, "c": 11.45}, "minus_measured": {"volume": 0.69, "a": -0.013, "b": 0.482, "c": -0.066}, "volume_above_measured_percent": 2.0}, {"method": "BLYP", "program": "our DFT code", "values": {"volume": 40.19, "a": 4.529, "b": 17.807, "c": 11.96}, "minus_measured": {"volume": 5.33, "a": 0.182, "b": 1.095, "c": 0.444}, "volume_above_measured_percent": 15.3, "vCPU_hours": 0.31, "longest_run": "Our DFT code, BLYP relaxation (12 atoms, 24 k-points, 12 steps): 2.0 min on 4 vCPUs (Intel Xeon)"}, {"method": "PBE", "program": "VASP 6.6.1", "values": {"volume": 37.05, "a": 4.405, "b": 17.342, "c": 11.64}, "minus_measured": {"volume": 2.19, "a": 0.058, "b": 0.63, "c": 0.124}, "volume_above_measured_percent": 6.3}, {"method": "PBE", "program": "our DFT code", "values": {"volume": 37.01, "a": 4.403, "b": 17.338, "c": 11.635}, "minus_measured": {"volume": 2.15, "a": 0.056, "b": 0.626, "c": 0.119}, "volume_above_measured_percent": 6.2, "vCPU_hours": 0.22, "longest_run": "Our DFT code, PBE relaxation (12 atoms, 24 k-points, 10 steps): 82 s on 4 vCPUs (Intel Xeon)"}, {"method": "PBEsol", "program": "our DFT code", "values": {"volume": 34.36, "a": 4.312, "b": 16.784, "c": 11.394}, "minus_measured": {"volume": -0.5, "a": -0.035, "b": 0.072, "c": -0.122}, "volume_above_measured_percent": -1.4, "vCPU_hours": 0.21, "longest_run": "Our DFT code, PBEsol relaxation (12 atoms, 24 k-points, 12 steps): 1.7 min on 4 vCPUs (Intel Xeon)"}, {"method": "PBEsol", "program": "VASP 6.6.1", "values": {"volume": 34.42, "a": 4.32, "b": 16.778, "c": 11.399}, "minus_measured": {"volume": -0.44, "a": -0.027, "b": 0.066, "c": -0.117}, "volume_above_measured_percent": -1.2}, {"method": "revPBE", "program": "our DFT code", "values": {"volume": 39.05, "a": 4.465, "b": 17.811, "c": 11.787}, "minus_measured": {"volume": 4.19, "a": 0.118, "b": 1.099, "c": 0.271}, "volume_above_measured_percent": 12.0, "vCPU_hours": 0.25, "longest_run": "Our DFT code, revPBE relaxation (12 atoms, 24 k-points, 13 steps): 1.9 min on 4 vCPUs (Intel Xeon)"}, {"method": "RPBE", "program": "our DFT code", "values": {"volume": 39.65, "a": 4.485, "b": 17.924, "c": 11.837}, "minus_measured": {"volume": 4.79, "a": 0.138, "b": 1.212, "c": 0.321}, "volume_above_measured_percent": 13.7, "vCPU_hours": 0.25, "longest_run": "Our DFT code, RPBE relaxation (12 atoms, 24 k-points, 12 steps): 1.8 min on 4 vCPUs (Intel Xeon)"}], "GGAs with dispersion forces": [{"method": "BEEF-vdW", "program": "VASP 6.6.1", "values": {"volume": 37.67, "a": 4.438, "b": 17.385, "c": 11.716}, "minus_measured": {"volume": 2.81, "a": 0.091, "b": 0.673, "c": 0.2}, "volume_above_measured_percent": 8.1}, {"method": "optB86b-vdW", "program": "VASP 6.6.1", "values": {"volume": 34.8, "a": 4.354, "b": 16.678, "c": 11.501}, "minus_measured": {"volume": -0.06, "a": 0.007, "b": -0.034, "c": -0.015}, "volume_above_measured_percent": -0.2}, {"method": "optB88-vdW", "program": "VASP 6.6.1", "values": {"volume": 35.44, "a": 4.381, "b": 16.756, "c": 11.585}, "minus_measured": {"volume": 0.58, "a": 0.034, "b": 0.044, "c": 0.069}, "volume_above_measured_percent": 1.7}, {"method": "PBE+D3", "program": "our DFT code", "values": {"volume": 34.48, "a": 4.324, "b": 16.725, "c": 11.442}, "minus_measured": {"volume": -0.38, "a": -0.023, "b": 0.013, "c": -0.074}, "volume_above_measured_percent": -1.1, "vCPU_hours": 0.21, "longest_run": "Our DFT code, PBE+D3 relaxation (12 atoms, 24 k-points, 12 steps): 1.7 min on 4 vCPUs (Intel Xeon)"}, {"method": "rev-vdW-DF2", "program": "VASP 6.6.1", "values": {"volume": 34.96, "a": 4.361, "b": 16.707, "c": 11.515}, "minus_measured": {"volume": 0.1, "a": 0.014, "b": -0.005, "c": -0.001}, "volume_above_measured_percent": 0.3}, {"method": "revPBE+D3", "program": "our DFT code", "values": {"volume": 34.21, "a": 4.301, "b": 16.73, "c": 11.411}, "minus_measured": {"volume": -0.65, "a": -0.046, "b": 0.018, "c": -0.105}, "volume_above_measured_percent": -1.9, "vCPU_hours": 0.21, "longest_run": "Our DFT code, revPBE+D3 relaxation (12 atoms, 24 k-points, 11 steps): 1.7 min on 4 vCPUs (Intel Xeon)"}, {"method": "rVV10", "program": "VASP 6.6.1", "values": {"volume": 35.95, "a": 4.42, "b": 16.713, "c": 11.679}, "minus_measured": {"volume": 1.09, "a": 0.073, "b": 0.001, "c": 0.163}, "volume_above_measured_percent": 3.1}, {"method": "vdW-DF-cx", "program": "VASP 6.6.1", "values": {"volume": 34.32, "a": 4.328, "b": 16.645, "c": 11.436}, "minus_measured": {"volume": -0.54, "a": -0.019, "b": -0.067, "c": -0.08}, "volume_above_measured_percent": -1.5}, {"method": "vdW-DF2", "program": "VASP 6.6.1", "values": {"volume": 39.11, "a": 4.546, "b": 17.238, "c": 11.978}, "minus_measured": {"volume": 4.25, "a": 0.199, "b": 0.526, "c": 0.462}, "volume_above_measured_percent": 12.2}, {"method": "vdW-DF3-opt2", "program": "VASP 6.6.1", "values": {"volume": 34.6, "a": 4.351, "b": 16.617, "c": 11.485}, "minus_measured": {"volume": -0.26, "a": 0.004, "b": -0.095, "c": -0.031}, "volume_above_measured_percent": -0.7}], "meta-GGAs": [{"method": "LAK", "program": "VASP 6.6.1", "values": {"volume": 37.61, "a": 4.456, "b": 17.207, "c": 11.771}, "minus_measured": {"volume": 2.75, "a": 0.109, "b": 0.495, "c": 0.255}, "volume_above_measured_percent": 7.9}, {"method": "MS2", "program": "VASP 6.6.1", "values": {"volume": 35.58, "a": 4.344, "b": 17.126, "c": 11.481}, "minus_measured": {"volume": 0.72, "a": -0.003, "b": 0.414, "c": -0.035}, "volume_above_measured_percent": 2.1}, {"method": "revTPSS", "program": "VASP 6.6.1", "values": {"volume": 35.72, "a": 4.344, "b": 17.195, "c": 11.477}, "minus_measured": {"volume": 0.86, "a": -0.003, "b": 0.483, "c": -0.039}, "volume_above_measured_percent": 2.5}, {"method": "r²SCAN", "program": "our DFT code", "values": {"volume": 36.17, "a": 4.378, "b": 17.109, "c": 11.591}, "minus_measured": {"volume": 1.31, "a": 0.031, "b": 0.397, "c": 0.075}, "volume_above_measured_percent": 3.8}, {"method": "r²SCAN", "program": "VASP 6.6.1", "values": {"volume": 36.19, "a": 4.379, "b": 17.099, "c": 11.601}, "minus_measured": {"volume": 1.33, "a": 0.032, "b": 0.387, "c": 0.085}, "volume_above_measured_percent": 3.8}, {"method": "r²SCAN+D3", "program": "our DFT code", "values": {"volume": 35.03, "a": 4.344, "b": 16.81, "c": 11.511}, "minus_measured": {"volume": 0.17, "a": -0.003, "b": 0.098, "c": -0.005}, "volume_above_measured_percent": 0.5, "vCPU_hours": 0.19, "longest_run": "Our DFT code, r²SCAN+D3 relaxation (12 atoms, 24 k-points, 7 steps): 29 s on 4 vCPUs (Intel Xeon)"}, {"method": "r²SCAN+D4", "program": "our DFT code", "values": {"volume": 35.49, "a": 4.358, "b": 16.933, "c": 11.542}, "minus_measured": {"volume": 0.63, "a": 0.011, "b": 0.221, "c": 0.026}, "volume_above_measured_percent": 1.8, "vCPU_hours": 0.21, "longest_run": "Our DFT code, r²SCAN+D4 relaxation (12 atoms, 24 k-points, 7 steps): 29 s on 4 vCPUs (Intel Xeon)"}, {"method": "r²SCAN+rVV10", "program": "our DFT code", "values": {"volume": 34.89, "a": 4.346, "b": 16.742, "c": 11.509}, "minus_measured": {"volume": 0.03, "a": -0.001, "b": 0.03, "c": -0.007}, "volume_above_measured_percent": 0.1}, {"method": "SCAN", "program": "VASP 6.6.1", "values": {"volume": 35.76, "a": 4.359, "b": 17.057, "c": 11.544}, "minus_measured": {"volume": 0.9, "a": 0.012, "b": 0.345, "c": 0.028}, "volume_above_measured_percent": 2.6}], "hybrid functionals": [{"method": "B3LYP", "program": "our DFT code", "values": {"volume": 38.99, "a": 4.487, "b": 17.591, "c": 11.853}, "minus_measured": {"volume": 4.13, "a": 0.14, "b": 0.879, "c": 0.337}, "volume_above_measured_percent": 11.8, "vCPU_hours": 4.5, "longest_run": "Our DFT code, B3LYP relaxation (12 atoms, 20 k-points, 10 steps): 15 min on 16 vCPUs (Intel Xeon)"}, {"method": "HSE06", "program": "our DFT code", "values": {"volume": 36.54, "a": 4.393, "b": 17.209, "c": 11.598}, "minus_measured": {"volume": 1.68, "a": 0.046, "b": 0.497, "c": 0.082}, "volume_above_measured_percent": 4.8, "vCPU_hours": 3.0, "longest_run": "Our DFT code, HSE06 relaxation (12 atoms, 20 k-points, 6 steps): 6.8 min on 16 vCPUs (AMD EPYC)"}, {"method": "HSE06+D3", "program": "our DFT code", "values": {"volume": 33.13, "a": 4.287, "b": 16.343, "c": 11.349}, "minus_measured": {"volume": -1.73, "a": -0.06, "b": -0.369, "c": -0.167}, "volume_above_measured_percent": -5.0, "vCPU_hours": 4.3, "longest_run": "Our DFT code, HSE06+D3 relaxation (12 atoms, 20 k-points, 6 steps): 14 min on 16 vCPUs (Intel Xeon)"}, {"method": "HSEsol", "program": "our DFT code", "values": {"volume": 34.72, "a": 4.329, "b": 16.835, "c": 11.434}, "minus_measured": {"volume": -0.14, "a": -0.018, "b": 0.123, "c": -0.082}, "volume_above_measured_percent": -0.4, "vCPU_hours": 3.1, "longest_run": "Our DFT code, HSEsol relaxation (12 atoms, 20 k-points, 7 steps): 9.2 min on 16 vCPUs (Intel Xeon)"}, {"method": "PBE0", "program": "our DFT code", "values": {"volume": 36.46, "a": 4.39, "b": 17.192, "c": 11.593}, "minus_measured": {"volume": 1.6, "a": 0.043, "b": 0.48, "c": 0.077}, "volume_above_measured_percent": 4.6, "vCPU_hours": 3.8, "longest_run": "Our DFT code, PBE0 relaxation (12 atoms, 20 k-points, 6 steps): 7.6 min on 16 vCPUs (Intel Xeon)"}, {"method": "r²SCAN0", "program": "our DFT code", "values": {"volume": 36.02, "a": 4.376, "b": 17.062, "c": 11.576}, "minus_measured": {"volume": 1.16, "a": 0.029, "b": 0.35, "c": 0.06}, "volume_above_measured_percent": 3.3, "vCPU_hours": 3.0, "longest_run": "Our DFT code, r²SCAN0 relaxation (12 atoms, 20 k-points, 6 steps): 9.1 min on 16 vCPUs (Intel Xeon)"}, {"method": "r²SCANh", "program": "our DFT code", "values": {"volume": 36.14, "a": 4.38, "b": 17.09, "c": 11.586}, "minus_measured": {"volume": 1.28, "a": 0.033, "b": 0.378, "c": 0.07}, "volume_above_measured_percent": 3.7, "vCPU_hours": 2.0, "longest_run": "Our DFT code, r²SCANh relaxation (12 atoms, 20 k-points, 4 steps): 4.8 min on 16 vCPUs (AMD EPYC)"}]}, "without_a_value": [{"methods": ["HSE06 in VASP"], "why": "Our set-up doesn't run it."}, {"methods": ["r²SCAN in ABINIT"], "why": "Our set-up doesn't run it."}, {"methods": ["r²SCAN-L in VASP"], "why": "Our set-up doesn't run it."}, {"methods": ["OFR2 in VASP"], "why": "Our set-up doesn't run it."}]}